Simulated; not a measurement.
{"formula": "CeC2", "space_group": "I4/mmm", "property": "magnetic order and moments", "units": {"spin moment of Ce": "μB"}, "notes": ["A real order can be non-collinear, or repeat over a longer distance than any of the few arrangements that are calculated.", "An ordered moment that is measured by neutrons includes the orbital part, and in an antiferromagnet is lowered by zero-point fluctuations of the spins, while a calculated one is the spin within a sphere.", "An atom's calculated moment is the spin within a sphere whose radius is about 0.4 of its shortest bond. That isn't what is measured: in an ionic crystal it leaves out part of the ion's spin, a tenth in one test. So no difference from a measured moment is worked out.", "A calculated order is given here only by its sort, so an antiferromagnetic one may have another pattern than the measured one.", "The measured volume is a single paper's, mostly at room temperature, and other papers' can differ from it by 1 or 2%.", "A ground state's magnetic order is among collinear orders.", "A ground state's spin moment of Ce is of the spin within an atomic sphere.", "A hybrid's magnetic order is among a few collinear orders from r²SCAN's search.", "The starting structure is a measured one from the Crystallography Open Database, with 3 atoms in the primitive cell.", "Each ground state has the lowest of a few collinear magnetic orders, which needn't be the real crystal's.", "A method without structure_from relaxed the crystal itself. Its time sums all of its runs on this crystal, with any search of magnetic orders. A method with structure_from starts from that ground state, whose runs its time leaves out, and so does one with relaxed_again_from, which then relaxes the crystal by its own method. Runs on elements and free atoms, which many crystals share, are mostly left out too. Machines differ, so like runs' times can differ severalfold. K-points are counted before symmetry."], "measured": [{"quantity": "magnetic order", "value": "antiferromagnetic", "conditions": "in a body-centred pattern of the first kind, by neutron diffraction, at low temperature", "source": "Atoji, The Journal of Chemical Physics, 1967"}, {"quantity": "ordered moment of Ce", "value": 1.74, "conditions": "at 5 K, by neutron diffraction, on a powder", "source": "Atoji, Journal of Chemical Physics, 1967", "remark": "In Ce the orbital moment opposes the spin and is often the larger, so the measured moment can't be compared with a calculated spin, and any nearness of the two is chance."}], "calculated": {"the local density approximation": [{"method": "LDA", "program": "our DFT code", "values": {"magnetic order": "none", "spin moment of Ce": 0.0}, "volume_above_measured_percent": -13.5, "vCPU_hours": 0.19, "longest_run": "Our DFT code, LDA relaxation (3 atoms, 5,488 k-points, 4 steps): 42 s on 4 vCPUs (Intel Xeon)"}], "GGAs": [{"method": "AM05", "program": "VASP 6.6.1", "values": {"magnetic order": "none", "spin moment of Ce": 0.0}, "volume_above_measured_percent": -11.6}, {"method": "BLYP", "program": "our DFT code", "qualified_as": {"magnetic order": "undecided"}, "values": {"magnetic order": "antiferromagnetic", "spin moment of Ce": 0.56}, "volume_above_measured_percent": -0.2, "vCPU_hours": 0.79, "longest_run": "Our DFT code, BLYP single point (6 atoms, 2,304 k-points, spin-polarised): 70 s on 4 vCPUs (Intel Xeon)"}, {"method": "PBE", "program": "VASP 6.6.1", "values": {"magnetic order": "none", "spin moment of Ce": 0.0}, "volume_above_measured_percent": -7.6}, {"method": "PBE", "program": "our DFT code", "values": {"magnetic order": "none", "spin moment of Ce": 0.0}, "volume_above_measured_percent": -7.7, "vCPU_hours": 0.19, "longest_run": "Our DFT code, PBE relaxation (3 atoms, 4,800 k-points, 4 steps): 35 s on 4 vCPUs (Intel Xeon)"}, {"method": "PBEsol", "program": "our DFT code", "values": {"magnetic order": "none", "spin moment of Ce": 0.0}, "volume_above_measured_percent": -11.7, "vCPU_hours": 0.17, "longest_run": "Our DFT code, PBEsol single point (6 atoms, 500 k-points, spin-polarised, light settings): 39 s on 4 vCPUs (Intel Xeon)"}, {"method": "PBEsol", "program": "VASP 6.6.1", "values": {"magnetic order": "none", "spin moment of Ce": 0.0}, "volume_above_measured_percent": -11.6}, {"method": "revPBE", "program": "our DFT code", "qualified_as": {"magnetic order": "undecided"}, "values": {"magnetic order": "none", "spin moment of Ce": 0.0}, "volume_above_measured_percent": -5.8, "vCPU_hours": 0.48, "longest_run": "Our DFT code, revPBE single point (6 atoms, 2,400 k-points, spin-polarised): 58 s on 4 vCPUs (Intel Xeon)"}, {"method": "RPBE", "program": "our DFT code", "qualified_as": {"magnetic order": "undecided"}, "values": {"magnetic order": "none", "spin moment of Ce": 0.0}, "volume_above_measured_percent": -5.1, "vCPU_hours": 0.62, "longest_run": "Our DFT code, RPBE single point (6 atoms, 2,400 k-points, spin-polarised): 51 s on 4 vCPUs (Intel Xeon)"}], "GGAs with dispersion forces": [{"method": "BEEF-vdW", "program": "VASP 6.6.1", "values": {"magnetic order": "antiferromagnetic", "spin moment of Ce": 0.74}, "volume_above_measured_percent": -2.6}, {"method": "optB86b-vdW", "program": "VASP 6.6.1", "values": {"magnetic order": "none", "spin moment of Ce": 0.0}, "volume_above_measured_percent": -9.2}, {"method": "optB88-vdW", "program": "VASP 6.6.1", "qualified_as": {"magnetic order": "undecided"}, "values": {"magnetic order": "none", "spin moment of Ce": 0.0}, "volume_above_measured_percent": -7.0}, {"method": "PBE+D3", "program": "our DFT code", "values": {"magnetic order": "none", "spin moment of Ce": 0.0}, "volume_above_measured_percent": -10.3, "vCPU_hours": 0.21, "longest_run": "Our DFT code, PBE+D3 single point (6 atoms, 500 k-points, spin-polarised, light settings): 48 s on 4 vCPUs (Intel Xeon)"}, {"method": "rev-vdW-DF2", "program": "VASP 6.6.1", "values": {"magnetic order": "none", "spin moment of Ce": 0.0}, "volume_above_measured_percent": -9.0}, {"method": "revPBE+D3", "program": "our DFT code", "values": {"magnetic order": "none", "spin moment of Ce": 0.0}, "volume_above_measured_percent": -10.9, "vCPU_hours": 0.19, "longest_run": "Our DFT code, revPBE+D3 single point (6 atoms, 500 k-points, spin-polarised, light settings): 49 s on 4 vCPUs (Intel Xeon)"}, {"method": "rVV10", "program": "VASP 6.6.1", "values": {"magnetic order": "none", "spin moment of Ce": 0.0}, "volume_above_measured_percent": -4.7}, {"method": "vdW-DF-cx", "program": "VASP 6.6.1", "values": {"magnetic order": "none", "spin moment of Ce": 0.0}, "volume_above_measured_percent": -10.6}, {"method": "vdW-DF2", "program": "VASP 6.6.1", "qualified_as": {"magnetic order": "undecided"}, "values": {"magnetic order": "antiferromagnetic", "spin moment of Ce": 0.82}, "volume_above_measured_percent": 4.9}, {"method": "vdW-DF3-opt2", "program": "VASP 6.6.1", "values": {"magnetic order": "none", "spin moment of Ce": 0.0}, "volume_above_measured_percent": -9.4}], "meta-GGAs": [{"method": "LAK", "program": "VASP 6.6.1", "qualified_as": {"magnetic order": "undecided"}, "values": {"magnetic order": "antiferromagnetic", "spin moment of Ce": 0.92}, "volume_above_measured_percent": 3.0}, {"method": "MS2", "program": "VASP 6.6.1", "notes": ["In our tests on magnetic metals, MS2's runs in VASP on one structure settled in states up to 0.17 eV per atom apart."], "values": {"magnetic order": "antiferromagnetic", "spin moment of Ce": 0.75}, "volume_above_measured_percent": -5.7}, {"method": "OFR2", "program": "VASP 6.6.1", "values": {"magnetic order": "none", "spin moment of Ce": 0.0}, "volume_above_measured_percent": -10.1}, {"method": "revTPSS", "program": "VASP 6.6.1", "values": {"magnetic order": "none", "spin moment of Ce": 0.0}, "volume_above_measured_percent": -9.4}, {"method": "r²SCAN", "program": "our DFT code", "values": {"magnetic order": "antiferromagnetic", "spin moment of Ce": 0.73}, "volume_above_measured_percent": -4.5, "vCPU_hours": 2.0, "longest_run": "Our DFT code, r²SCAN single point (12 atoms, 216 k-points, spin-polarised, light settings): 2.0 min on 4 vCPUs (Intel Xeon)"}, {"method": "r²SCAN", "program": "VASP 6.6.1", "qualified_as": {"magnetic order": "undecided"}, "values": {"magnetic order": "antiferromagnetic", "spin moment of Ce": 0.77}, "volume_above_measured_percent": -3.4}, {"method": "r²SCAN+D3", "program": "our DFT code", "values": {"magnetic order": "antiferromagnetic", "spin moment of Ce": 0.7}, "volume_above_measured_percent": -6.0, "vCPU_hours": 1.5, "longest_run": "Our DFT code, r²SCAN+D3 single point (12 atoms, 216 k-points, spin-polarised, light settings): 5.2 min on 4 vCPUs (Intel Xeon)"}, {"method": "r²SCAN+D4", "program": "our DFT code", "values": {"magnetic order": "antiferromagnetic", "spin moment of Ce": 0.71}, "volume_above_measured_percent": -5.5, "vCPU_hours": 1.2, "longest_run": "Our DFT code, r²SCAN+D4 single point (12 atoms, 216 k-points, spin-polarised, light settings): 3.7 min on 4 vCPUs (Intel Xeon)"}, {"method": "r²SCAN+rVV10", "program": "our DFT code", "values": {"magnetic order": "antiferromagnetic", "spin moment of Ce": 0.69}, "volume_above_measured_percent": -6.0, "vCPU_hours": 2.0, "longest_run": "Our DFT code, r²SCAN+rVV10 single point (12 atoms, 200 k-points, spin-polarised, light settings): 2.4 min on 4 vCPUs (Intel Xeon)"}, {"method": "r²SCAN-L", "program": "VASP 6.6.1", "values": {"magnetic order": "antiferromagnetic", "spin moment of Ce": 0.76}, "volume_above_measured_percent": -3.2}, {"method": "SCAN", "program": "VASP 6.6.1", "values": {"magnetic order": "antiferromagnetic", "spin moment of Ce": 0.67}, "volume_above_measured_percent": -6.3}], "hybrid functionals": [{"method": "B3LYP", "program": "our DFT code", "qualified_as": {"magnetic order": "undecided"}, "values": {"magnetic order": "antiferromagnetic", "spin moment of Ce": 0.95}, "volume_above_measured_percent": 4.2, "vCPU_hours": 6.7, "longest_run": "Our DFT code, B3LYP relaxation (6 atoms, 256 k-points, spin-polarised, 5 steps): 7.9 min on 16 vCPUs (Intel Xeon)"}, {"method": "HSE06", "program": "our DFT code", "qualified_as": {"magnetic order": "undecided"}, "values": {"magnetic order": "antiferromagnetic", "spin moment of Ce": 0.94}, "volume_above_measured_percent": -0.1, "vCPU_hours": 6.2, "longest_run": "Our DFT code, HSE06 relaxation (6 atoms, 256 k-points, spin-polarised, 5 steps): 6.5 min on 16 vCPUs (AMD EPYC)"}, {"method": "HSE06+D3", "program": "our DFT code", "qualified_as": {"magnetic order": "undecided"}, "values": {"magnetic order": "antiferromagnetic", "spin moment of Ce": 0.93}, "volume_above_measured_percent": -3.7, "vCPU_hours": 5.7, "longest_run": "Our DFT code, HSE06+D3 relaxation (6 atoms, 256 k-points, spin-polarised, 5 steps): 5.6 min on 16 vCPUs (Intel Xeon)"}, {"method": "HSEsol", "program": "our DFT code", "qualified_as": {"magnetic order": "undecided"}, "values": {"magnetic order": "antiferromagnetic", "spin moment of Ce": 0.93}, "volume_above_measured_percent": -2.9, "vCPU_hours": 4.4, "longest_run": "Our DFT code, HSEsol relaxation (6 atoms, 256 k-points, spin-polarised, 5 steps): 3.0 min on 16 vCPUs (AMD EPYC)"}, {"method": "PBE0", "program": "our DFT code", "qualified_as": {"magnetic order": "undecided"}, "values": {"magnetic order": "antiferromagnetic", "spin moment of Ce": 0.94}, "volume_above_measured_percent": -0.2, "vCPU_hours": 6.1, "longest_run": "Our DFT code, PBE0 relaxation (6 atoms, 256 k-points, spin-polarised, 6 steps): 4.5 min on 16 vCPUs (AMD EPYC)"}, {"method": "r²SCAN0", "program": "our DFT code", "qualified_as": {"magnetic order": "undecided"}, "values": {"magnetic order": "antiferromagnetic", "spin moment of Ce": 0.96}, "volume_above_measured_percent": 0.7, "vCPU_hours": 6.0, "longest_run": "Our DFT code, r²SCAN0 relaxation (6 atoms, 256 k-points, spin-polarised, 5 steps): 4.8 min on 16 vCPUs (AMD EPYC)"}, {"method": "r²SCANh", "program": "our DFT code", "qualified_as": {"magnetic order": "undecided"}, "values": {"magnetic order": "antiferromagnetic", "spin moment of Ce": 0.93}, "volume_above_measured_percent": -0.1, "vCPU_hours": 4.9, "longest_run": "Our DFT code, r²SCANh relaxation (6 atoms, 256 k-points, spin-polarised, 6 steps): 4.8 min on 16 vCPUs (Intel Xeon)"}]}, "without_a_value": [{"methods": ["r²SCAN in ABINIT"], "why": "Our set-up doesn't run it."}]}